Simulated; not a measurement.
{"formula": "CuAs2O4", "space_group": "P4_2/mbc", "property": "permittivity and refractive index", "units": {}, "notes": ["An index that is measured with visible or near-infrared light lies above its long-wavelength limit, and the more so the nearer the light is to the gap.", "The starting structure is a measured one from the Crystallography Open Database, with 28 atoms in the primitive cell.", "The ground states with a U are in r²SCAN+U (U = 3 eV on Cu).", "Each ground state has the lowest of a few collinear magnetic orders, which needn't be the real crystal's.", "A method without structure_from relaxed the crystal itself. Its time sums all of its runs on this crystal, with any search of magnetic orders. A method with structure_from starts from that ground state, whose runs its time leaves out, and so does one with relaxed_again_from, which then relaxes the crystal by its own method. Runs on elements and free atoms, which many crystals share, are mostly left out too. Machines differ, so like runs' times can differ severalfold. K-points are counted before symmetry."], "caution": "Some of these results are doubtful; see the notes after them.", "measured": [{"quantity": "refractive index along c", "value": 2.12, "conditions": "for visible light polarised along c", "source": "quoted by Mindat"}, {"quantity": "refractive index in the basal plane", "value": 1.9, "conditions": "for visible light polarised in the basal plane", "source": "quoted by Mindat"}], "calculated": {"the local density approximation": [{"method": "LDA, of the electrons alone, at long wavelengths", "program": "dft", "structure_from": "LDA", "calculation": "the dielectric response", "magnetic_order_of_its_ground_state": "antiferromagnetic, undecided", "qualified_as": {"refractive index along c": "not at the measured wavelength", "refractive index in the basal plane": "not at the measured wavelength"}, "caution": "Some of these results are doubtful; see the notes after them.", "values": {"refractive index along c": 2.67, "refractive index in the basal plane": 2.24}, "vCPU_hours": 163, "longest_run": "LDA DFPT Γ-point phonons, permittivity and Born charges with their ground state (56 atoms, 72 k-points, 288-point k-mesh for the field's response in a reduced basis, spin-polarised): 5.1 h on 32 vCPUs (AMD EPYC)", "notes_on_the_results": {"notes": ["In LDA, whose gaps are usually too narrow, the least direct gap is only 0.71 eV, so the index and the figures that follow from it may be too large."]}}], "GGAs": [{"method": "BLYP, of the electrons alone, at long wavelengths", "program": "dft", "structure_from": "BLYP", "calculation": "the dielectric response", "magnetic_order_of_its_ground_state": "antiferromagnetic", "qualified_as": {"refractive index along c": "not at the measured wavelength", "refractive index in the basal plane": "not at the measured wavelength"}, "caution": "Some of these results are doubtful; see the notes after them.", "values": {"refractive index along c": 2.24, "refractive index in the basal plane": 1.71}, "vCPU_hours": 12, "longest_run": "BLYP DFPT Γ-point phonons, permittivity and Born charges with their ground state (28 atoms, 54 k-points, 96-point k-mesh for the field's response in a reduced basis, spin-polarised): 22 min on 32 vCPUs (AMD EPYC)", "notes_on_the_results": {"notes": ["Its relaxation moved far from the starting structure, so its bonding may differ from the real crystal's.", "In BLYP, whose gaps are usually too narrow, the least direct gap is only 1.06 eV, so the index and the figures that follow from it may be too large."]}}, {"method": "PBE, of the electrons alone, at long wavelengths", "program": "dft", "structure_from": "PBE", "calculation": "the dielectric response", "magnetic_order_of_its_ground_state": "antiferromagnetic", "qualified_as": {"refractive index along c": "not at the measured wavelength", "refractive index in the basal plane": "not at the measured wavelength"}, "caution": "Some of these results are doubtful; see the notes after them.", "values": {"refractive index along c": 2.34, "refractive index in the basal plane": 1.88}, "vCPU_hours": 80, "longest_run": "PBE DFPT Γ-point phonons, permittivity and Born charges with their ground state (56 atoms, 36 k-points, 4×4×4 k-mesh for the field's response in a reduced basis, spin-polarised): 2.5 h on 32 vCPUs (AMD EPYC)", "notes_on_the_results": {"notes": ["In PBE, whose gaps are usually too narrow, the least direct gap is only 0.98 eV, so the index and the figures that follow from it may be too large."]}}, {"method": "PBEsol, of the electrons alone, at long wavelengths", "program": "dft", "structure_from": "PBEsol", "calculation": "the dielectric response", "magnetic_order_of_its_ground_state": "antiferromagnetic", "qualified_as": {"refractive index along c": "not at the measured wavelength", "refractive index in the basal plane": "not at the measured wavelength"}, "caution": "Some of these results are doubtful; see the notes after them.", "values": {"refractive index along c": 2.47, "refractive index in the basal plane": 2.07}, "vCPU_hours": 64, "longest_run": "PBEsol DFPT Γ-point phonons, permittivity and Born charges with their ground state (56 atoms, 36 k-points, 4×4×4 k-mesh for the field's response in a reduced basis, spin-polarised): 2.0 h on 32 vCPUs (AMD EPYC)", "notes_on_the_results": {"notes": ["In PBEsol, whose gaps are usually too narrow, the least direct gap is only 0.90 eV, so the index and the figures that follow from it may be too large."]}}, {"method": "revPBE, of the electrons alone, at long wavelengths", "program": "dft", "structure_from": "revPBE", "calculation": "the dielectric response", "magnetic_order_of_its_ground_state": "antiferromagnetic", "qualified_as": {"refractive index along c": "not at the measured wavelength", "refractive index in the basal plane": "not at the measured wavelength"}, "caution": "Some of these results are doubtful; see the notes after them.", "values": {"refractive index along c": 2.07, "refractive index in the basal plane": 1.56}, "vCPU_hours": 9.6, "longest_run": "revPBE DFPT Γ-point phonons, permittivity and Born charges with their ground state (28 atoms, 32 k-points, 32-point k-mesh for the field's response in a reduced basis, spin-polarised): 36 min on 16 vCPUs (AMD EPYC)", "notes_on_the_results": {"notes": ["Its relaxation moved far from the starting structure, so its bonding may differ from the real crystal's.", "In revPBE, whose gaps are usually too narrow, the least direct gap is only 1.10 eV, so the index and the figures that follow from it may be too large.", "Other imaginary ones lie at 18i cm⁻¹."]}}, {"method": "RPBE, of the electrons alone, at long wavelengths", "program": "dft", "structure_from": "RPBE", "calculation": "the dielectric response", "magnetic_order_of_its_ground_state": "antiferromagnetic", "qualified_as": {"refractive index along c": "not at the measured wavelength", "refractive index in the basal plane": "not at the measured wavelength"}, "caution": "Some of these results are doubtful; see the notes after them.", "values": {"refractive index along c": 2.1, "refractive index in the basal plane": 1.6}, "vCPU_hours": 15, "longest_run": "RPBE DFPT Γ-point phonons, permittivity and Born charges with their ground state (28 atoms, 54 k-points, 96-point k-mesh for the field's response in a reduced basis, spin-polarised): 28 min on 32 vCPUs (AMD EPYC)", "notes_on_the_results": {"notes": ["Its relaxation moved far from the starting structure, so its bonding may differ from the real crystal's.", "In RPBE, whose gaps are usually too narrow, the least direct gap is only 1.11 eV, so the index and the figures that follow from it may be too large.", "Other imaginary ones lie at 12i cm⁻¹."]}}], "GGAs with dispersion forces": [{"method": "PBE+D3, of the electrons alone, at long wavelengths", "program": "dft", "structure_from": "PBE+D3", "calculation": "the dielectric response", "magnetic_order_of_its_ground_state": "antiferromagnetic", "qualified_as": {"refractive index along c": "not at the measured wavelength", "refractive index in the basal plane": "not at the measured wavelength"}, "caution": "Some of these results are doubtful; see the notes after them.", "values": {"refractive index along c": 2.42, "refractive index in the basal plane": 2.06}, "vCPU_hours": 62, "longest_run": "PBE+D3 DFPT Γ-point phonons, permittivity and Born charges with their ground state (56 atoms, 36 k-points, 4×4×4 k-mesh for the field's response in a reduced basis, spin-polarised): 1.9 h on 32 vCPUs (AMD EPYC)", "notes_on_the_results": {"notes": ["In PBE+D3, whose gaps are usually too narrow, the least direct gap is only 0.98 eV, so the index and the figures that follow from it may be too large.", "No mean frequency of the polar vibrations is given, since the lowest vibration came out imaginary.", "The lowest frequency is too near zero to tell whether the crystal would distort, since for such a vibration a real one under 29 cm⁻¹ can't be told from an imaginary one."]}}, {"method": "revPBE+D3, of the electrons alone, at long wavelengths", "program": "dft", "structure_from": "revPBE+D3", "calculation": "the dielectric response", "magnetic_order_of_its_ground_state": "ferromagnetic, undecided", "qualified_as": {"refractive index along c": "not at the measured wavelength", "refractive index in the basal plane": "not at the measured wavelength"}, "caution": "Some of these results are doubtful; see the notes after them.", "values": {"refractive index along c": 2.34, "refractive index in the basal plane": 2.17}, "vCPU_hours": 10, "longest_run": "revPBE+D3 DFPT Γ-point phonons, permittivity and Born charges with their ground state (28 atoms, 54 k-points, 96-point k-mesh for the field's response in a reduced basis, spin-polarised): 38 min on 16 vCPUs (Intel Xeon)", "notes_on_the_results": {"notes": ["In revPBE+D3, whose gaps are usually too narrow, the least direct gap is only 1.07 eV, so the index and the figures that follow from it may be too large.", "No mean frequency of the polar vibrations is given, since the lowest vibration came out imaginary.", "The lowest frequency is too near zero to tell whether the crystal would distort, since for such a vibration a real one under 29 cm⁻¹ can't be told from an imaginary one."]}}], "hybrid functionals": [{"method": "HSE06+D3, of the electrons alone, at long wavelengths", "program": "dft", "structure_from": "HSE06+D3", "calculation": "the dielectric response", "magnetic_order_of_its_ground_state": "ferromagnetic, undecided", "qualified_as": {"refractive index along c": "not at the measured wavelength", "refractive index in the basal plane": "not at the measured wavelength"}, "values": {"refractive index along c": 2.04, "refractive index in the basal plane": 1.84}, "vCPU_hours": 21, "longest_run": "HSE06+D3 DFPT Γ-point phonons with their ground state (28 atoms, 8 k-points, spin-polarised): 29 min on 32 vCPUs (AMD EPYC)"}, {"method": "HSE06, on the structure from r²SCAN+D3, of the electrons alone, at long wavelengths", "program": "dft", "structure_from": "r²SCAN+D3", "calculation": "the dielectric response", "magnetic_order_of_its_ground_state": "ferromagnetic", "qualified_as": {"refractive index along c": "not at the measured wavelength", "refractive index in the basal plane": "not at the measured wavelength"}, "values": {"refractive index along c": 2.04, "refractive index in the basal plane": 1.85}, "vCPU_hours": 5.1, "longest_run": "HSE06 DFPT permittivity and Born charges with their ground state (28 atoms, 12 k-points, spin-polarised): 9.1 min on 32 vCPUs (AMD EPYC)"}, {"method": "HSE06, on the structure from r²SCAN+D4, of the electrons alone, at long wavelengths", "program": "dft", "structure_from": "r²SCAN+D4", "calculation": "the dielectric response", "magnetic_order_of_its_ground_state": "ferromagnetic", "qualified_as": {"refractive index along c": "not at the measured wavelength", "refractive index in the basal plane": "not at the measured wavelength"}, "values": {"refractive index along c": 2.04, "refractive index in the basal plane": 1.84}, "vCPU_hours": 7.8, "longest_run": "HSE06 DFPT permittivity and Born charges with their ground state (28 atoms, 12 k-points, spin-polarised): 14 min on 32 vCPUs (Intel Xeon)"}, {"method": "HSE06, on the structure from r²SCAN+rVV10, of the electrons alone, at long wavelengths", "program": "dft", "structure_from": "r²SCAN+rVV10", "calculation": "the dielectric response", "magnetic_order_of_its_ground_state": "ferromagnetic", "qualified_as": {"refractive index along c": "not at the measured wavelength", "refractive index in the basal plane": "not at the measured wavelength"}, "values": {"refractive index along c": 2.04, "refractive index in the basal plane": 1.85}, "vCPU_hours": 9.1, "longest_run": "HSE06 DFPT permittivity and Born charges with their ground state (28 atoms, 12 k-points, spin-polarised): 17 min on 32 vCPUs (AMD EPYC)"}, {"method": "HSE06, on the structure from r²SCAN+U, of the electrons alone, at long wavelengths", "program": "dft", "structure_from": "r²SCAN+U", "calculation": "the dielectric response", "magnetic_order_of_its_ground_state": "ferromagnetic, undecided", "qualified_as": {"refractive index along c": "not at the measured wavelength", "refractive index in the basal plane": "not at the measured wavelength"}, "values": {"refractive index along c": 2.03, "refractive index in the basal plane": 1.83}, "vCPU_hours": 12, "longest_run": "HSE06 DFPT permittivity and Born charges with their ground state (28 atoms, 12 k-points, spin-polarised): 21 min on 32 vCPUs (Intel Xeon)"}, {"method": "HSE06, on the structure from r²SCAN, of the electrons alone, at long wavelengths", "program": "dft", "structure_from": "r²SCAN", "calculation": "the dielectric response", "magnetic_order_of_its_ground_state": "ferromagnetic", "qualified_as": {"refractive index along c": "not at the measured wavelength", "refractive index in the basal plane": "not at the measured wavelength"}, "values": {"refractive index along c": 2.02, "refractive index in the basal plane": 1.82}, "vCPU_hours": 8.3, "longest_run": "HSE06 DFPT permittivity and Born charges with their ground state (28 atoms, 12 k-points, spin-polarised): 15 min on 32 vCPUs (AMD EPYC)"}, {"method": "HSEsol, of the electrons alone, at long wavelengths", "program": "dft", "structure_from": "HSEsol", "calculation": "the dielectric response", "magnetic_order_of_its_ground_state": "ferromagnetic, undecided", "qualified_as": {"refractive index along c": "not at the measured wavelength", "refractive index in the basal plane": "not at the measured wavelength"}, "values": {"refractive index along c": 2.03, "refractive index in the basal plane": 1.84}, "vCPU_hours": 20, "longest_run": "HSEsol DFPT Γ-point phonons with their ground state (28 atoms, 8 k-points, spin-polarised): 23 min on 32 vCPUs (AMD EPYC)"}]}, "without_a_value": [{"methods": ["the dielectric response, on HSE06", "the dielectric response, on PBE0", "the dielectric response, on B3LYP"], "why": "It ran, and gave no value of this that we count. Its report says: This tool's values are printed only as calculated, and are too unsure to count as results. It has a soft vibration that may be polar, which may need a finer k-mesh than is used for a cell of this size."}, {"methods": ["the dielectric response, on r²SCANh"], "why": "It ran, and gave no value of this that we count. Its report says: A magnet's response isn't set up here in r²SCANh."}, {"methods": ["the dielectric response, on r²SCAN0"], "why": "It ran, and gave no value of this that we count. Its report says: A magnet's response isn't set up here in r²SCAN0."}], "notes_on_the_results": {"notes_on_several_methods": [{"methods": ["LDA, of the electrons alone, at long wavelengths", "BLYP, of the electrons alone, at long wavelengths", "PBE, of the electrons alone, at long wavelengths", "PBEsol, of the electrons alone, at long wavelengths"], "note": "The lowest frequency is too near zero to tell whether the crystal would distort, since for such a vibration a real one under 20 cm⁻¹ can't be told from an imaginary one."}]}}